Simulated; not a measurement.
{"formula": "Ir2S3", "space_group": "Pbcn", "property": "formation and cohesive energy", "units": {"formation energy": "eV per atom", "cohesive energy": "eV per atom"}, "notes": ["A measured enthalpy of formation is usually for about 298 K, and from the elements in their standard states. It includes zero-point motion and the heat that the compound and its elements take up from 0 K, which a calculated formation energy leaves out.", "The starting structure is a calculated one from the Materials Project, with 20 atoms in the primitive cell.", "A method without structure_from relaxed the crystal itself. Its time sums all of its runs on this crystal, with any search of magnetic orders. A method with structure_from starts from that ground state, whose runs its time leaves out, and so does one with relaxed_again_from, which then relaxes the crystal by its own method. Runs on elements and free atoms, which many crystals share, are mostly left out too. Machines differ, so like runs' times can differ severalfold. K-points are counted before symmetry."], "measured": [{"quantity": "enthalpy of formation", "value": -0.49, "conditions": "at 298 K, taken here to be of the form with space group Pbcn", "source": "quoted by Stevanović et al., Physical Review B, 2012"}, {"quantity": "cohesive energy", "value": 4.97, "conditions": "as an enthalpy, which we made from the first enthalpy of formation above and the elements' measured enthalpies of atomisation at 298 K", "source": "for the elements, Li, A Compendium of Geochemistry, 2000, Table I-2, mostly from the NBS tables of 1982; Cox et al., CODATA Key Values for Thermodynamics, 1989", "remark": "Vibrations, and the free atoms' spin–orbit coupling, usually put such a value below the cohesive energy that is calculated without them, most of all with light or with heavy elements."}], "calculated": {"learned potentials": [{"method": "MACE-MPA-0 (a learned potential that was trained on PBE), at its own relaxed structure and not DFT's", "program": "UPET 0.3.1; MACE 0.3.16; ASE 3.30", "values": {"formation energy": -0.292}, "minus_measured": {"formation energy": 0.198}, "vCPU_hours": 0.34, "longest_run": "The learned potentials MACE-MPA-0, PET-MAD, PET-OMat and PET-OMATPES, relaxation in each (32 atoms): 1.9 min on 4 vCPUs (AMD EPYC)", "time_is_shared_with": ["PET-MAD", "PET-OMATPES", "PET-OMat"]}, {"method": "PET-MAD (a learned potential that was trained on r²SCAN), at its own relaxed structure and not DFT's", "program": "UPET 0.3.1; MACE 0.3.16; ASE 3.30", "values": {"formation energy": -0.515}, "minus_measured": {"formation energy": -0.025}, "vCPU_hours": 0.34, "longest_run": "The learned potentials MACE-MPA-0, PET-MAD, PET-OMat and PET-OMATPES, relaxation in each (32 atoms): 1.9 min on 4 vCPUs (AMD EPYC)", "time_is_shared_with": ["PET-OMATPES", "PET-OMat", "MACE-MPA-0"]}, {"method": "PET-OMat (a learned potential that was trained on PBE), at its own relaxed structure and not DFT's", "program": "UPET 0.3.1; MACE 0.3.16; ASE 3.30", "values": {"formation energy": -0.355}, "minus_measured": {"formation energy": 0.135}, "vCPU_hours": 0.34, "longest_run": "The learned potentials MACE-MPA-0, PET-MAD, PET-OMat and PET-OMATPES, relaxation in each (32 atoms): 1.9 min on 4 vCPUs (AMD EPYC)", "time_is_shared_with": ["PET-MAD", "PET-OMATPES", "MACE-MPA-0"]}, {"method": "PET-OMATPES (a learned potential that was trained on r²SCAN), at its own relaxed structure and not DFT's", "program": "UPET 0.3.1; MACE 0.3.16; ASE 3.30", "values": {"formation energy": -0.486}, "minus_measured": {"formation energy": 0.004}, "vCPU_hours": 0.34, "longest_run": "The learned potentials MACE-MPA-0, PET-MAD, PET-OMat and PET-OMATPES, relaxation in each (32 atoms): 1.9 min on 4 vCPUs (AMD EPYC)", "time_is_shared_with": ["PET-MAD", "PET-OMat", "MACE-MPA-0"]}], "the local density approximation": [{"method": "LDA", "program": "our DFT code", "notes": ["Its PAW files were made for PBE, and in tests two programs' LDA formation energies typically differed by 0.01 eV per atom, and by 0.02 in oxides."], "values": {"formation energy": -0.527}, "minus_measured": {"formation energy": -0.037}, "vCPU_hours": 0.17, "longest_run": "Our DFT code, LDA single point (20 atoms, 36 k-points, spin-polarised): 25 s on 4 vCPUs (AMD EPYC)"}], "GGAs": [{"method": "BLYP", "program": "our DFT code", "values": {"formation energy": -0.312}, "minus_measured": {"formation energy": 0.178}, "vCPU_hours": 0.23, "longest_run": "Our DFT code, BLYP single point with band energies (20 atoms, 72 k-points, bands at 103 k-points): 27 s on 16 vCPUs (Intel Xeon)"}, {"method": "PBE", "program": "VASP 6.6.1", "values": {"formation energy": -0.37}, "minus_measured": {"formation energy": 0.12}}, {"method": "PBE", "program": "our DFT code", "values": {"formation energy": -0.372}, "minus_measured": {"formation energy": 0.118}, "vCPU_hours": 0.21, "longest_run": "Our DFT code, PBE single point (20 atoms, 36 k-points, spin-polarised): 24 s on 4 vCPUs (AMD EPYC)"}, {"method": "PBEsol", "program": "our DFT code", "values": {"formation energy": -0.473}, "minus_measured": {"formation energy": 0.017}, "vCPU_hours": 0.24, "longest_run": "Our DFT code, PBEsol single point with band energies (20 atoms, 72 k-points, bands at 108 k-points): 29 s on 16 vCPUs (Intel Xeon)"}, {"method": "PBEsol", "program": "VASP 6.6.1", "values": {"formation energy": -0.464}, "minus_measured": {"formation energy": 0.026}}, {"method": "revPBE", "program": "our DFT code", "values": {"formation energy": -0.277}, "minus_measured": {"formation energy": 0.213}, "vCPU_hours": 0.22, "longest_run": "Our DFT code, revPBE single point (20 atoms, 36 k-points, spin-polarised): 22 s on 4 vCPUs (AMD EPYC)"}, {"method": "RPBE", "program": "our DFT code", "values": {"formation energy": -0.257}, "minus_measured": {"formation energy": 0.233}, "vCPU_hours": 0.27, "longest_run": "Our DFT code, RPBE single point (20 atoms, 36 k-points, spin-polarised): 26 s on 4 vCPUs (AMD EPYC)"}], "GGAs with dispersion forces": [{"method": "BEEF-vdW", "program": "VASP 6.6.1", "values": {"formation energy": -0.332}, "minus_measured": {"formation energy": 0.158}}, {"method": "optB86b-vdW", "program": "VASP 6.6.1", "values": {"formation energy": -0.432}, "minus_measured": {"formation energy": 0.058}}, {"method": "optB88-vdW", "program": "VASP 6.6.1", "values": {"formation energy": -0.437}, "minus_measured": {"formation energy": 0.053}}, {"method": "PBE+D3", "program": "our DFT code", "values": {"formation energy": -0.455}, "minus_measured": {"formation energy": 0.035}, "vCPU_hours": 0.18, "longest_run": "Our DFT code, PBE+D3 single point (20 atoms, 108 k-points): 21 s on 4 vCPUs (AMD EPYC)"}, {"method": "rev-vdW-DF2", "program": "VASP 6.6.1", "values": {"formation energy": -0.436}, "minus_measured": {"formation energy": 0.054}}, {"method": "revPBE+D3", "program": "our DFT code", "values": {"formation energy": -0.484}, "minus_measured": {"formation energy": 0.006}, "vCPU_hours": 0.21, "longest_run": "Our DFT code, revPBE+D3 single point (20 atoms, 36 k-points, spin-polarised): 26 s on 4 vCPUs (AMD EPYC)"}, {"method": "rVV10", "program": "VASP 6.6.1", "values": {"formation energy": -0.399}, "minus_measured": {"formation energy": 0.091}}, {"method": "vdW-DF-cx", "program": "VASP 6.6.1", "values": {"formation energy": -0.444}, "minus_measured": {"formation energy": 0.046}}, {"method": "vdW-DF2", "program": "VASP 6.6.1", "values": {"formation energy": -0.379}, "minus_measured": {"formation energy": 0.111}}, {"method": "vdW-DF3-opt2", "program": "VASP 6.6.1", "values": {"formation energy": -0.449}, "minus_measured": {"formation energy": 0.041}}, {"method": "BEEF-vdW, with its ensemble's spread", "program": "VASP 6.6.1", "relaxed_again_from": "r²SCAN", "uncertainty_of_the_calculation": {"formation energy": 0.13}, "values": {"formation energy": -0.332}, "minus_measured": {"formation energy": 0.158}}], "meta-GGAs": [{"method": "LAK", "program": "VASP 6.6.1", "values": {"formation energy": -0.49}, "minus_measured": {"formation energy": 0.0}}, {"method": "MS2", "program": "VASP 6.6.1", "values": {"formation energy": -0.316}, "minus_measured": {"formation energy": 0.174}}, {"method": "OFR2", "program": "VASP 6.6.1", "notes": ["In our tests this functional took one or more elements, which it isn't run on, to energies that seem too low by over 0.1 eV per atom. A compound could do the same."], "values": {"formation energy": -0.448}, "minus_measured": {"formation energy": 0.042}}, {"method": "revTPSS", "program": "VASP 6.6.1", "notes": ["In our tests this functional took one or more elements, which it isn't run on, to energies that seem too low by over 0.1 eV per atom. A compound could do the same."], "values": {"formation energy": -0.283}, "minus_measured": {"formation energy": 0.207}}, {"method": "r²SCAN", "program": "our DFT code", "values": {"formation energy": -0.505, "cohesive energy": 5.13}, "minus_measured": {"formation energy": -0.015, "cohesive energy": 0.16}, "vCPU_hours": 0.14, "longest_run": "Our DFT code, r²SCAN single point with band energies (20 atoms, 36 k-points, bands at 21 k-points): 19 s on 4 vCPUs (AMD EPYC)"}, {"method": "r²SCAN", "program": "VASP 6.6.1", "values": {"formation energy": -0.511, "cohesive energy": 5.11}, "minus_measured": {"formation energy": -0.021, "cohesive energy": 0.14}}, {"method": "r²SCAN", "program": "ABINIT 10.8.3", "values": {"formation energy": -0.501}, "minus_measured": {"formation energy": -0.011}}, {"method": "r²SCAN+D3", "program": "our DFT code", "values": {"formation energy": -0.533}, "minus_measured": {"formation energy": -0.043}, "vCPU_hours": 0.17, "longest_run": "Our DFT code, r²SCAN+D3 single point (20 atoms, 108 k-points): 26 s on 4 vCPUs (AMD EPYC)"}, {"method": "r²SCAN+D4", "program": "our DFT code", "values": {"formation energy": -0.527}, "minus_measured": {"formation energy": -0.037}, "vCPU_hours": 0.2, "longest_run": "Our DFT code, r²SCAN+D4 single point (20 atoms, 108 k-points): 24 s on 4 vCPUs (AMD EPYC)"}, {"method": "r²SCAN+rVV10", "program": "our DFT code", "values": {"formation energy": -0.517, "cohesive energy": 5.4}, "minus_measured": {"formation energy": -0.027, "cohesive energy": 0.43}, "vCPU_hours": 0.21, "longest_run": "Our DFT code, r²SCAN+rVV10 single point (20 atoms, 36 k-points, spin-polarised): 25 s on 4 vCPUs (AMD EPYC)"}, {"method": "r²SCAN-L", "program": "VASP 6.6.1", "notes": ["In our tests this functional took one or more elements, which it isn't run on, to energies that seem too low by over 0.1 eV per atom. A compound could do the same."], "values": {"formation energy": -0.458}, "minus_measured": {"formation energy": 0.032}}, {"method": "SCAN", "program": "VASP 6.6.1", "values": {"formation energy": -0.499}, "minus_measured": {"formation energy": -0.009}}, {"method": "r²SCAN+rVV10, corrected for spin–orbit coupling", "program": "our DFT code", "structure_from": "r²SCAN+rVV10", "spin_orbit_shift_from": {"formation energy": "r²SCAN+rVV10+SOC in our DFT code", "cohesive energy": "r²SCAN+rVV10+SOC in our DFT code"}, "values": {"formation energy": -0.512, "cohesive energy": 5.09}, "minus_measured": {"formation energy": -0.022, "cohesive energy": 0.12}, "vCPU_hours": 0.067, "longest_run": "Our DFT code, r²SCAN+rVV10+SOC single point with band energies (20 atoms, 24 k-points, bands at 15 k-points): 15 s on 16 vCPUs (AMD EPYC)"}, {"method": "r²SCAN, corrected for spin–orbit coupling", "program": "our DFT code", "structure_from": "r²SCAN", "spin_orbit_shift_from": {"formation energy": "r²SCAN+SOC in our DFT code", "cohesive energy": "r²SCAN+SOC in our DFT code"}, "values": {"formation energy": -0.5, "cohesive energy": 4.81}, "minus_measured": {"formation energy": -0.01, "cohesive energy": -0.16}, "vCPU_hours": 0.049, "longest_run": "Our DFT code, r²SCAN+SOC single point with band energies (20 atoms, 24 k-points, bands at 15 k-points): 11 s on 16 vCPUs (AMD EPYC)"}], "hybrid functionals": [{"method": "B3LYP", "program": "our DFT code", "values": {"formation energy": -0.513}, "minus_measured": {"formation energy": -0.023}, "vCPU_hours": 0.87, "longest_run": "Our DFT code, B3LYP relaxation (20 atoms, 3×3×3 k-mesh, 6 steps): 1.9 min on 16 vCPUs (AMD EPYC)"}, {"method": "HSE06", "program": "our DFT code", "values": {"formation energy": -0.577}, "minus_measured": {"formation energy": -0.087}, "vCPU_hours": 0.9, "longest_run": "Our DFT code, HSE06 single point with band energies (20 atoms, 64 k-points, bands at 3 k-points): 63 s on 16 vCPUs (Intel Xeon)"}, {"method": "HSE06", "program": "VASP 6.6.1", "values": {"formation energy": -0.579}, "minus_measured": {"formation energy": -0.089}}, {"method": "HSE06+D3", "program": "our DFT code", "values": {"formation energy": -0.631}, "minus_measured": {"formation energy": -0.141}, "vCPU_hours": 0.89, "longest_run": "Our DFT code, HSE06+D3 relaxation (20 atoms, 3×3×3 k-mesh, 6 steps): 86 s on 16 vCPUs (Intel Xeon)"}, {"method": "HSEsol", "program": "our DFT code", "values": {"formation energy": -0.648}, "minus_measured": {"formation energy": -0.158}, "vCPU_hours": 3.2, "longest_run": "Our DFT code, HSEsol single point with band energies (20 atoms, 64 k-points, bands at 2 k-points): 6.2 min on 16 vCPUs (Intel Xeon)"}, {"method": "PBE0", "program": "our DFT code", "values": {"formation energy": -0.603}, "minus_measured": {"formation energy": -0.113}, "vCPU_hours": 1.1, "longest_run": "Our DFT code, PBE0 single point with band energies (20 atoms, 64 k-points, bands at 3 k-points): 2.3 min on 16 vCPUs (Intel Xeon)"}, {"method": "r²SCAN0", "program": "our DFT code", "values": {"formation energy": -0.689}, "minus_measured": {"formation energy": -0.199}, "vCPU_hours": 0.64, "longest_run": "Our DFT code, r²SCAN0 single point with band energies (20 atoms, 64 k-points, bands at 2 k-points): 48 s on 16 vCPUs (AMD EPYC)"}, {"method": "r²SCANh", "program": "our DFT code", "values": {"formation energy": -0.575}, "minus_measured": {"formation energy": -0.085}, "vCPU_hours": 0.88, "longest_run": "Our DFT code, r²SCANh single point with band energies (20 atoms, 64 k-points, bands at 3 k-points): 1.9 min on 16 vCPUs (Intel Xeon)"}, {"method": "HSE06, corrected for spin–orbit coupling", "program": "our DFT code", "structure_from": "HSE06", "spin_orbit_shift_from": {"formation energy": "r²SCAN+SOC in our DFT code"}, "values": {"formation energy": -0.571}, "minus_measured": {"formation energy": -0.081}, "vCPU_hours": 2.9, "longest_run": "Our DFT code, HSE06+SOC single point with band energies (20 atoms, 18 k-points, bands at 1 k-point): 5.4 min on 32 vCPUs (Intel Xeon)"}], "the RPA": [{"method": "RPA", "program": "VASP 6.6.1", "structure_from": "r²SCAN", "uncertainty_of_the_calculation": {"formation energy": 0.03, "cohesive energy": 0.11}, "notes": ["The RPA's orbitals, r²SCAN's and not PBEsol's, were chosen here partly because they matched measured energies and volumes slightly better, in tests that may have included this crystal."], "values": {"formation energy": -0.44, "cohesive energy": 4.98}, "minus_measured": {"formation energy": 0.05, "cohesive energy": 0.01}}], "quantum Monte Carlo and coupled clusters": [{"method": "diffusion Monte Carlo", "program": "QMCPACK 4.4.0; Quantum ESPRESSO 7.5", "structure_from": "r²SCAN", "uncertainty_of_the_calculation": {"cohesive energy": 0.08}, "notes": ["Spin–orbit coupling, which is left out, lowers the free atoms by about 0.31 eV per atom, by measured or calculated levels, so the cohesive energy of Ir₂S₃ is too high by up to about that much, here and in a functional alike."], "values": {"cohesive energy": 4.89}, "minus_measured": {"cohesive energy": -0.08}, "notes_on_the_results": {"notes": ["In our tests, compounds of Nb, Mo, Rh, Pd, W and Pt were bound too weakly, by up to 1.5 eV for each such atom, and some compounds of Ir may be too, so the cohesive energy of Ir₂S₃ may be up to 0.60 eV per atom too low, beyond its error."]}}]}, "without_a_value": [{"methods": ["AM05 in VASP"], "why": "It ran, and gave no value of this that we count. Its report says: Elemental S couldn't be calculated in AM05, so there is no formation energy."}, {"methods": ["AFQMC on cohesion, on r²SCAN in our DFT code"], "why": "Our set-up doesn't run it: Its cell has over 96 electrons to be walked, which is too many for the memory that a run is given here, in the larger basis that a cohesive energy needs."}]}